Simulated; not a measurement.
{"formula": "YGa", "space_group": "Cmcm", "property": "cell", "units": {"volume": "Å³ per atom", "a": "Å", "b": "Å", "c": "Å"}, "notes": ["The measured volume is a single paper's, mostly at room temperature, and other papers' can differ from it by 1 or 2%.", "A calculated cell leaves out zero-point and thermal expansion, unless its method names them.", "The starting structure is a measured one from the Crystallography Open Database, with 4 atoms in the primitive cell.", "Each ground state has the lowest of a few collinear magnetic orders, which needn't be the real crystal's.", "A method without structure_from relaxed the crystal itself. Its time sums all of its runs on this crystal, with any search of magnetic orders. A method with structure_from starts from that ground state, whose runs its time leaves out, and so does one with relaxed_again_from, which then relaxes the crystal by its own method. Runs on elements and free atoms, which many crystals share, are mostly left out too. Machines differ, so like runs' times can differ severalfold. K-points are counted before symmetry."], "measured": [{"quantity": "volume", "value": 23.79, "conditions": "at an unlisted temperature", "source": "Schob and Parthé, Acta Crystallographica 19, 214, 1965; COD 2310244"}, {"quantity": "a", "value": 4.302, "conditions": "at an unlisted temperature", "source": "Schob and Parthé, Acta Crystallographica 19, 214, 1965; COD 2310244"}, {"quantity": "b", "value": 10.86, "conditions": "at an unlisted temperature", "source": "Schob and Parthé, Acta Crystallographica 19, 214, 1965; COD 2310244"}, {"quantity": "c", "value": 4.073, "conditions": "at an unlisted temperature", "source": "Schob and Parthé, Acta Crystallographica 19, 214, 1965; COD 2310244"}], "calculated": {"learned potentials": [{"method": "MACE-MPA-0 (a learned potential that was trained on PBE), at its own relaxed structure and not DFT's", "program": "UPET 0.3.1; MACE 0.3.16; ASE 3.30", "calculation": "a look by learned potentials", "values": {"volume": 24.09}, "minus_measured": {"volume": 0.3}, "vCPU_hours": 0.37, "longest_run": "The learned potentials MACE-MPA-0, PET-MAD, PET-OMat and PET-OMATPES, relaxation in each (10 atoms): 29 s on 4 vCPUs (Intel Xeon)", "time_is_shared_with": ["PET-OMATPES", "PET-OMat"]}, {"method": "PET-OMat (a learned potential that was trained on PBE), at its own relaxed structure and not DFT's", "program": "UPET 0.3.1; MACE 0.3.16; ASE 3.30", "calculation": "a look by learned potentials", "values": {"volume": 24.1}, "minus_measured": {"volume": 0.31}, "vCPU_hours": 0.37, "longest_run": "The learned potentials MACE-MPA-0, PET-MAD, PET-OMat and PET-OMATPES, relaxation in each (10 atoms): 29 s on 4 vCPUs (Intel Xeon)", "time_is_shared_with": ["PET-OMATPES", "MACE-MPA-0"]}, {"method": "PET-OMATPES (a learned potential that was trained on r²SCAN), at its own relaxed structure and not DFT's", "program": "UPET 0.3.1; MACE 0.3.16; ASE 3.30", "calculation": "a look by learned potentials", "values": {"volume": 23.91}, "minus_measured": {"volume": 0.12}, "vCPU_hours": 0.37, "longest_run": "The learned potentials MACE-MPA-0, PET-MAD, PET-OMat and PET-OMATPES, relaxation in each (10 atoms): 29 s on 4 vCPUs (Intel Xeon)", "time_is_shared_with": ["PET-OMat", "MACE-MPA-0"]}], "the local density approximation": [{"method": "LDA", "program": "our DFT code", "values": {"volume": 22.41, "a": 4.23, "b": 10.668, "c": 3.973}, "minus_measured": {"volume": -1.38, "a": -0.072, "b": -0.192, "c": -0.1}, "volume_above_measured_percent": -5.8, "magnetic_order": "none", "vCPU_hours": 0.3, "longest_run": "Our DFT code, LDA relaxation (4 atoms, 2,304 k-points, 5 steps): 17 s on 16 vCPUs (AMD EPYC)"}], "GGAs": [{"method": "BLYP", "program": "our DFT code", "values": {"volume": 25.04, "a": 4.416, "b": 10.997, "c": 4.124}, "minus_measured": {"volume": 1.25, "a": 0.114, "b": 0.137, "c": 0.051}, "volume_above_measured_percent": 5.3, "magnetic_order": "none", "vCPU_hours": 0.28, "longest_run": "Our DFT code, BLYP single point (8 atoms, 168 k-points, spin-polarised, light settings): 17 s on 4 vCPUs (Intel Xeon)"}, {"method": "PBE", "program": "VASP 6.6.1", "values": {"volume": 24.13, "a": 4.344, "b": 10.912, "c": 4.073}, "minus_measured": {"volume": 0.34, "a": 0.042, "b": 0.052, "c": 0.0}, "volume_above_measured_percent": 1.4, "magnetic_order": "none"}, {"method": "PBE", "program": "our DFT code", "values": {"volume": 24.12, "a": 4.342, "b": 10.915, "c": 4.071}, "minus_measured": {"volume": 0.33, "a": 0.04, "b": 0.055, "c": -0.002}, "volume_above_measured_percent": 1.4, "magnetic_order": "none", "vCPU_hours": 0.26, "longest_run": "Our DFT code, PBE single point (8 atoms, 168 k-points, spin-polarised, light settings): 14 s on 4 vCPUs (Intel Xeon)"}, {"method": "PBEsol", "program": "our DFT code", "values": {"volume": 23.16, "a": 4.276, "b": 10.785, "c": 4.018}, "minus_measured": {"volume": -0.63, "a": -0.026, "b": -0.075, "c": -0.055}, "volume_above_measured_percent": -2.6, "magnetic_order": "none", "vCPU_hours": 0.26, "longest_run": "Our DFT code, PBEsol single point (8 atoms, 256 k-points, spin-polarised, light settings): 21 s on 4 vCPUs (AMD EPYC)"}, {"method": "PBEsol", "program": "VASP 6.6.1", "values": {"volume": 23.18, "a": 4.281, "b": 10.786, "c": 4.016}, "minus_measured": {"volume": -0.61, "a": -0.021, "b": -0.074, "c": -0.057}, "volume_above_measured_percent": -2.6, "magnetic_order": "none"}, {"method": "revPBE", "program": "our DFT code", "values": {"volume": 24.63, "a": 4.373, "b": 10.989, "c": 4.101}, "minus_measured": {"volume": 0.84, "a": 0.071, "b": 0.129, "c": 0.028}, "volume_above_measured_percent": 3.6, "magnetic_order": "none", "vCPU_hours": 0.3, "longest_run": "Our DFT code, revPBE single point (8 atoms, 168 k-points, spin-polarised, light settings): 19 s on 4 vCPUs (Intel Xeon)"}, {"method": "RPBE", "program": "our DFT code", "values": {"volume": 24.83, "a": 4.385, "b": 11.016, "c": 4.112}, "minus_measured": {"volume": 1.04, "a": 0.083, "b": 0.156, "c": 0.039}, "volume_above_measured_percent": 4.4, "magnetic_order": "none", "vCPU_hours": 0.26, "longest_run": "Our DFT code, RPBE relaxation (4 atoms, 400 k-points, spin-polarised, 5 steps): 26 s on 4 vCPUs (Intel Xeon)"}], "GGAs with dispersion forces": [{"method": "BEEF-vdW", "program": "VASP 6.6.1", "values": {"volume": 24.26, "a": 4.357, "b": 10.939, "c": 4.072}, "minus_measured": {"volume": 0.47, "a": 0.055, "b": 0.079, "c": -0.001}, "volume_above_measured_percent": 2.0, "magnetic_order": "none"}, {"method": "optB86b-vdW", "program": "VASP 6.6.1", "values": {"volume": 23.52, "a": 4.301, "b": 10.833, "c": 4.039}, "minus_measured": {"volume": -0.27, "a": -0.001, "b": -0.027, "c": -0.034}, "volume_above_measured_percent": -1.1, "magnetic_order": "none"}, {"method": "PBE+D3", "program": "our DFT code", "values": {"volume": 23.29, "a": 4.287, "b": 10.798, "c": 4.026}, "minus_measured": {"volume": -0.5, "a": -0.015, "b": -0.062, "c": -0.047}, "volume_above_measured_percent": -2.1, "magnetic_order": "none", "vCPU_hours": 0.29, "longest_run": "Our DFT code, PBE+D3 relaxation (4 atoms, 400 k-points, spin-polarised, 6 steps): 22 s on 4 vCPUs (Intel Xeon)"}, {"method": "rev-vdW-DF2", "program": "VASP 6.6.1", "values": {"volume": 23.6, "a": 4.308, "b": 10.84, "c": 4.043}, "minus_measured": {"volume": -0.19, "a": 0.006, "b": -0.02, "c": -0.03}, "volume_above_measured_percent": -0.8, "magnetic_order": "none"}, {"method": "revPBE+D3", "program": "our DFT code", "values": {"volume": 23.11, "a": 4.274, "b": 10.771, "c": 4.016}, "minus_measured": {"volume": -0.68, "a": -0.028, "b": -0.089, "c": -0.057}, "volume_above_measured_percent": -2.8, "magnetic_order": "none", "vCPU_hours": 0.37, "longest_run": "Our DFT code, revPBE+D3 relaxation (4 atoms, 400 k-points, spin-polarised, 6 steps): 30 s on 4 vCPUs (Intel Xeon)"}, {"method": "rVV10", "program": "VASP 6.6.1", "values": {"volume": 24.3, "a": 4.358, "b": 10.937, "c": 4.079}, "minus_measured": {"volume": 0.51, "a": 0.056, "b": 0.077, "c": 0.006}, "volume_above_measured_percent": 2.2, "magnetic_order": "none"}, {"method": "vdW-DF-cx", "program": "VASP 6.6.1", "values": {"volume": 23.29, "a": 4.286, "b": 10.797, "c": 4.026}, "minus_measured": {"volume": -0.5, "a": -0.016, "b": -0.063, "c": -0.047}, "volume_above_measured_percent": -2.1, "magnetic_order": "none"}, {"method": "vdW-DF2", "program": "VASP 6.6.1", "values": {"volume": 25.51, "a": 4.446, "b": 11.075, "c": 4.145}, "minus_measured": {"volume": 1.72, "a": 0.144, "b": 0.215, "c": 0.072}, "volume_above_measured_percent": 7.2, "magnetic_order": "none"}, {"method": "vdW-DF3-opt2", "program": "VASP 6.6.1", "values": {"volume": 23.5, "a": 4.302, "b": 10.827, "c": 4.038}, "minus_measured": {"volume": -0.29, "a": 0.0, "b": -0.033, "c": -0.035}, "volume_above_measured_percent": -1.2, "magnetic_order": "none"}], "meta-GGAs": [{"method": "LAK", "program": "VASP 6.6.1", "values": {"volume": 24.82, "a": 4.372, "b": 10.999, "c": 4.129}, "minus_measured": {"volume": 1.03, "a": 0.07, "b": 0.139, "c": 0.056}, "volume_above_measured_percent": 4.3, "magnetic_order": "ferromagnetic, too faint to trust"}, {"method": "MS2", "program": "VASP 6.6.1", "values": {"volume": 23.63, "a": 4.306, "b": 10.857, "c": 4.044}, "minus_measured": {"volume": -0.16, "a": 0.004, "b": -0.003, "c": -0.029}, "volume_above_measured_percent": -0.6, "magnetic_order": "none"}, {"method": "revTPSS", "program": "VASP 6.6.1", "values": {"volume": 23.44, "a": 4.286, "b": 10.842, "c": 4.036}, "minus_measured": {"volume": -0.35, "a": -0.016, "b": -0.018, "c": -0.037}, "volume_above_measured_percent": -1.4, "magnetic_order": "none"}, {"method": "r²SCAN", "program": "our DFT code", "values": {"volume": 23.9, "a": 4.32, "b": 10.872, "c": 4.07}, "minus_measured": {"volume": 0.11, "a": 0.018, "b": 0.012, "c": -0.003}, "volume_above_measured_percent": 0.5, "magnetic_order": "ferromagnetic, too faint to trust", "vCPU_hours": 0.56, "longest_run": "Our DFT code, r²SCAN relaxation (4 atoms, 2,160 k-points, spin-polarised, 5 steps): 29 s on 16 vCPUs (Intel Xeon)"}, {"method": "r²SCAN", "program": "VASP 6.6.1", "values": {"volume": 23.89, "a": 4.321, "b": 10.866, "c": 4.071}, "minus_measured": {"volume": 0.1, "a": 0.019, "b": 0.006, "c": -0.002}, "volume_above_measured_percent": 0.4, "magnetic_order": "ferromagnetic, too faint to trust"}, {"method": "r²SCAN", "program": "ABINIT 10.8.3", "values": {"volume": 23.89, "a": 4.322, "b": 10.867, "c": 4.069}, "minus_measured": {"volume": 0.1, "a": 0.02, "b": 0.007, "c": -0.004}, "volume_above_measured_percent": 0.4, "magnetic_order": "ferromagnetic, too faint to trust"}, {"method": "r²SCAN+D3", "program": "our DFT code", "values": {"volume": 23.53, "a": 4.297, "b": 10.816, "c": 4.05}, "minus_measured": {"volume": -0.26, "a": -0.005, "b": -0.044, "c": -0.023}, "volume_above_measured_percent": -1.1, "magnetic_order": "ferromagnetic, too faint to trust", "vCPU_hours": 0.53, "longest_run": "Our DFT code, r²SCAN+D3 single point (4 atoms, 320 k-points, spin-polarised, light settings): 31 s on 4 vCPUs (Intel Xeon)"}, {"method": "r²SCAN+D4", "program": "our DFT code", "values": {"volume": 23.67, "a": 4.305, "b": 10.837, "c": 4.058}, "minus_measured": {"volume": -0.12, "a": 0.003, "b": -0.023, "c": -0.015}, "volume_above_measured_percent": -0.5, "magnetic_order": "ferromagnetic, too faint to trust", "vCPU_hours": 0.45, "longest_run": "Our DFT code, r²SCAN+D4 relaxation (4 atoms, 2,160 k-points, spin-polarised, 5 steps): 21 s on 16 vCPUs (AMD EPYC)"}, {"method": "r²SCAN+rVV10", "program": "our DFT code", "values": {"volume": 23.65, "a": 4.302, "b": 10.839, "c": 4.057}, "minus_measured": {"volume": -0.14, "a": 0.0, "b": -0.021, "c": -0.016}, "volume_above_measured_percent": -0.6, "magnetic_order": "ferromagnetic, too faint to trust", "vCPU_hours": 0.6, "longest_run": "Our DFT code, r²SCAN+rVV10 single point (8 atoms, 192 k-points, spin-polarised, light settings): 44 s on 16 vCPUs (AMD EPYC)"}, {"method": "SCAN", "program": "VASP 6.6.1", "values": {"volume": 23.71, "a": 4.304, "b": 10.857, "c": 4.06}, "minus_measured": {"volume": -0.08, "a": 0.002, "b": -0.003, "c": -0.013}, "volume_above_measured_percent": -0.3, "magnetic_order": "ferromagnetic, undecided"}], "hybrid functionals": [{"method": "B3LYP", "program": "our DFT code", "values": {"volume": 24.67, "a": 4.421, "b": 10.818, "c": 4.127}, "minus_measured": {"volume": 0.88, "a": 0.119, "b": -0.042, "c": 0.054}, "volume_above_measured_percent": 3.7, "magnetic_order": "none", "vCPU_hours": 7.8, "longest_run": "Our DFT code, B3LYP relaxation (4 atoms, 256 k-points, spin-polarised, 5 steps): 13 min on 16 vCPUs (AMD EPYC)"}, {"method": "HSE06", "program": "our DFT code", "values": {"volume": 24.1, "a": 4.345, "b": 10.859, "c": 4.086}, "minus_measured": {"volume": 0.31, "a": 0.043, "b": -0.001, "c": 0.013}, "volume_above_measured_percent": 1.3, "magnetic_order": "ferromagnetic, too faint to trust", "vCPU_hours": 3.6, "longest_run": "Our DFT code, HSE06 relaxation (4 atoms, 256 k-points, spin-polarised, 4 steps): 4.5 min on 16 vCPUs (AMD EPYC)"}, {"method": "HSE06", "program": "VASP 6.6.1", "values": {"volume": 24.01, "a": 4.383, "b": 10.763, "c": 4.071}, "minus_measured": {"volume": 0.22, "a": 0.081, "b": -0.097, "c": -0.002}, "volume_above_measured_percent": 0.9, "magnetic_order": "none"}, {"method": "HSE06+D3", "program": "our DFT code", "values": {"volume": 22.93, "a": 4.279, "b": 10.696, "c": 4.008}, "minus_measured": {"volume": -0.86, "a": -0.023, "b": -0.164, "c": -0.065}, "volume_above_measured_percent": -3.6, "magnetic_order": "ferromagnetic, too faint to trust", "vCPU_hours": 5.6, "longest_run": "Our DFT code, HSE06+D3 relaxation (4 atoms, 256 k-points, spin-polarised, 5 steps): 9.9 min on 16 vCPUs (AMD EPYC)"}, {"method": "HSEsol", "program": "our DFT code", "values": {"volume": 23.42, "a": 4.306, "b": 10.764, "c": 4.043}, "minus_measured": {"volume": -0.37, "a": 0.004, "b": -0.096, "c": -0.03}, "volume_above_measured_percent": -1.5, "magnetic_order": "ferromagnetic, too faint to trust", "vCPU_hours": 5.3, "longest_run": "Our DFT code, HSEsol relaxation (4 atoms, 256 k-points, spin-polarised, 4 steps): 8.5 min on 16 vCPUs (AMD EPYC)"}, {"method": "PBE0", "program": "our DFT code", "values": {"volume": 24.02, "a": 4.368, "b": 10.764, "c": 4.087}, "minus_measured": {"volume": 0.23, "a": 0.066, "b": -0.096, "c": 0.014}, "volume_above_measured_percent": 1.0, "magnetic_order": "none", "vCPU_hours": 2.8, "longest_run": "Our DFT code, PBE0 relaxation (4 atoms, 256 k-points, 5 steps): 3.1 min on 16 vCPUs (AMD EPYC)"}, {"method": "r²SCAN0", "program": "our DFT code", "values": {"volume": 23.95, "a": 4.333, "b": 10.836, "c": 4.082}, "minus_measured": {"volume": 0.16, "a": 0.031, "b": -0.024, "c": 0.009}, "volume_above_measured_percent": 0.7, "magnetic_order": "ferromagnetic, too faint to trust", "vCPU_hours": 7.7, "longest_run": "Our DFT code, r²SCAN0 relaxation (4 atoms, 256 k-points, spin-polarised, 4 steps): 17 min on 16 vCPUs (AMD EPYC)"}, {"method": "r²SCANh", "program": "our DFT code", "values": {"volume": 23.92, "a": 4.327, "b": 10.845, "c": 4.078}, "minus_measured": {"volume": 0.13, "a": 0.025, "b": -0.015, "c": 0.005}, "volume_above_measured_percent": 0.6, "magnetic_order": "ferromagnetic, too faint to trust", "vCPU_hours": 2.9, "longest_run": "Our DFT code, r²SCANh relaxation (4 atoms, 256 k-points, spin-polarised, 4 steps): 4.6 min on 16 vCPUs (AMD EPYC)"}]}, "without_a_value": [{"methods": ["AM05 in VASP"], "why": "Our set-up doesn't run it."}, {"methods": ["optB88-vdW in VASP"], "why": "Our set-up doesn't run it."}, {"methods": ["r²SCAN-L in VASP"], "why": "Our set-up doesn't run it."}, {"methods": ["OFR2 in VASP"], "why": "Our set-up doesn't run it."}]}